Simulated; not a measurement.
{"formula": "Ti3SiC2", "space_group": "P6_3/mmc", "property": "cell", "units": {"volume": "Å³ per atom", "a": "Å", "c": "Å"}, "notes": ["The measured volume is a single paper's, mostly at room temperature, and other papers' can differ from it by 1 or 2%.", "A calculated cell leaves out zero-point and thermal expansion, unless its method names them.", "The starting structure is a measured one from the Crystallography Open Database, with 12 atoms in the primitive cell.", "Each ground state has the lowest of a few collinear magnetic orders, which needn't be the real crystal's.", "A method without structure_from relaxed the crystal itself. Its time sums all of its runs on this crystal, with any search of magnetic orders. A method with structure_from starts from that ground state, whose runs its time leaves out, and so does one with relaxed_again_from, which then relaxes the crystal by its own method. Runs on elements and free atoms, which many crystals share, are mostly left out too. Machines differ, so like runs' times can differ severalfold. K-points are counted before symmetry."], "measured": [{"quantity": "volume", "value": 11.89, "conditions": "at an unlisted temperature", "source": "Kisi et al., Journal of Physics and Chemistry of Solids, 1998; COD 9009647"}, {"quantity": "a", "value": 3.058, "conditions": "at an unlisted temperature", "source": "Kisi et al., Journal of Physics and Chemistry of Solids, 1998; COD 9009647"}, {"quantity": "c", "value": 17.623, "conditions": "at an unlisted temperature", "source": "Kisi et al., Journal of Physics and Chemistry of Solids, 1998; COD 9009647"}], "calculated": {"the local density approximation": [{"method": "LDA", "program": "our DFT code", "values": {"volume": 11.48, "a": 3.021, "c": 17.434}, "minus_measured": {"volume": -0.41, "a": -0.037, "c": -0.189}, "volume_above_measured_percent": -3.5, "magnetic_order": "none", "vCPU_hours": 0.086, "longest_run": "Our DFT code, LDA relaxation (12 atoms, 432 k-points, 6 steps): 24 s on 4 vCPUs (AMD EPYC)"}], "GGAs": [{"method": "AM05", "program": "VASP 6.6.1", "values": {"volume": 11.69, "a": 3.036, "c": 17.575}, "minus_measured": {"volume": -0.2, "a": -0.022, "c": -0.048}, "volume_above_measured_percent": -1.7, "magnetic_order": "none"}, {"method": "BLYP", "program": "our DFT code", "values": {"volume": 12.53, "a": 3.118, "c": 17.864}, "minus_measured": {"volume": 0.64, "a": 0.06, "c": 0.241}, "volume_above_measured_percent": 5.4, "magnetic_order": "none", "vCPU_hours": 0.094, "longest_run": "Our DFT code, BLYP relaxation (12 atoms, 432 k-points, 5 steps): 27 s on 4 vCPUs (Intel Xeon)"}, {"method": "PBE", "program": "our DFT code", "values": {"volume": 12.08, "a": 3.073, "c": 17.724}, "minus_measured": {"volume": 0.19, "a": 0.015, "c": 0.101}, "volume_above_measured_percent": 1.6, "magnetic_order": "none", "vCPU_hours": 0.092, "longest_run": "Our DFT code, PBE relaxation (12 atoms, 432 k-points, 5 steps): 30 s on 4 vCPUs (AMD EPYC)"}, {"method": "PBEsol", "program": "our DFT code", "values": {"volume": 11.74, "a": 3.043, "c": 17.577}, "minus_measured": {"volume": -0.15, "a": -0.015, "c": -0.046}, "volume_above_measured_percent": -1.3, "magnetic_order": "none", "vCPU_hours": 0.093, "longest_run": "Our DFT code, PBEsol relaxation (12 atoms, 432 k-points, 6 steps): 25 s on 4 vCPUs (AMD EPYC)"}, {"method": "revPBE", "program": "our DFT code", "values": {"volume": 12.25, "a": 3.087, "c": 17.809}, "minus_measured": {"volume": 0.36, "a": 0.029, "c": 0.186}, "volume_above_measured_percent": 3.0, "magnetic_order": "none", "vCPU_hours": 0.087, "longest_run": "Our DFT code, revPBE relaxation (12 atoms, 432 k-points, 6 steps): 25 s on 4 vCPUs (AMD EPYC)"}, {"method": "RPBE", "program": "our DFT code", "values": {"volume": 12.31, "a": 3.092, "c": 17.839}, "minus_measured": {"volume": 0.42, "a": 0.034, "c": 0.216}, "volume_above_measured_percent": 3.5, "magnetic_order": "none", "vCPU_hours": 0.097, "longest_run": "Our DFT code, RPBE relaxation (12 atoms, 432 k-points, 6 steps): 25 s on 4 vCPUs (AMD EPYC)"}, {"method": "PBEsol, at 300 K with vibrations, on the crystal relaxed again in that", "program": "Our DFT code; the learned potential PET-OMAD; the learned potential PET-MAD; the learned potential PET-OMat", "relaxed_again_from": "r²SCAN", "calculation": "quasi-harmonic phonons", "notes": ["Learned potentials only chose its wavevectors and screened its stability."], "values": {"volume": 11.86}, "details": {"volume": "and 11.74 without them"}, "minus_measured": {"volume": -0.03}, "vCPU_hours": 7.6, "longest_run": "Our DFT code, PBEsol single point (48 atoms, 54 k-points): 46 s on 16 vCPUs (Intel Xeon)"}], "GGAs with dispersion forces": [{"method": "BEEF-vdW", "program": "VASP 6.6.1", "values": {"volume": 12.04, "a": 3.071, "c": 17.699}, "minus_measured": {"volume": 0.15, "a": 0.013, "c": 0.076}, "volume_above_measured_percent": 1.3, "magnetic_order": "none"}, {"method": "optB86b-vdW", "program": "VASP 6.6.1", "values": {"volume": 11.94, "a": 3.062, "c": 17.643}, "minus_measured": {"volume": 0.05, "a": 0.004, "c": 0.02}, "volume_above_measured_percent": 0.4, "magnetic_order": "none"}, {"method": "optB88-vdW", "program": "VASP 6.6.1", "values": {"volume": 12.09, "a": 3.078, "c": 17.684}, "minus_measured": {"volume": 0.2, "a": 0.02, "c": 0.061}, "volume_above_measured_percent": 1.7, "magnetic_order": "none"}, {"method": "PBE+D3", "program": "our DFT code", "values": {"volume": 11.67, "a": 3.037, "c": 17.528}, "minus_measured": {"volume": -0.22, "a": -0.021, "c": -0.095}, "volume_above_measured_percent": -1.9, "magnetic_order": "none", "vCPU_hours": 0.094, "longest_run": "Our DFT code, PBE+D3 relaxation (12 atoms, 432 k-points, 6 steps): 33 s on 4 vCPUs (Intel Xeon)"}, {"method": "rev-vdW-DF2", "program": "VASP 6.6.1", "values": {"volume": 11.95, "a": 3.063, "c": 17.643}, "minus_measured": {"volume": 0.06, "a": 0.005, "c": 0.02}, "volume_above_measured_percent": 0.4, "magnetic_order": "none"}, {"method": "revPBE+D3", "program": "our DFT code", "values": {"volume": 11.45, "a": 3.017, "c": 17.431}, "minus_measured": {"volume": -0.44, "a": -0.041, "c": -0.192}, "volume_above_measured_percent": -3.7, "magnetic_order": "none", "vCPU_hours": 0.11, "longest_run": "Our DFT code, revPBE+D3 relaxation (12 atoms, 432 k-points, 7 steps): 41 s on 4 vCPUs (AMD EPYC)"}, {"method": "rVV10", "program": "VASP 6.6.1", "values": {"volume": 12.24, "a": 3.09, "c": 17.755}, "minus_measured": {"volume": 0.35, "a": 0.032, "c": 0.132}, "volume_above_measured_percent": 2.9, "magnetic_order": "none"}, {"method": "vdW-DF-cx", "program": "VASP 6.6.1", "values": {"volume": 11.84, "a": 3.052, "c": 17.611}, "minus_measured": {"volume": -0.05, "a": -0.006, "c": -0.012}, "volume_above_measured_percent": -0.4, "magnetic_order": "none"}, {"method": "vdW-DF2", "program": "VASP 6.6.1", "values": {"volume": 12.72, "a": 3.138, "c": 17.906}, "minus_measured": {"volume": 0.83, "a": 0.08, "c": 0.283}, "volume_above_measured_percent": 7.0, "magnetic_order": "none"}, {"method": "vdW-DF3-opt2", "program": "VASP 6.6.1", "values": {"volume": 11.9, "a": 3.059, "c": 17.624}, "minus_measured": {"volume": 0.01, "a": 0.001, "c": 0.001}, "volume_above_measured_percent": 0.1, "magnetic_order": "none"}], "meta-GGAs": [{"method": "LAK", "program": "VASP 6.6.1", "values": {"volume": 12.18, "a": 3.083, "c": 17.756}, "minus_measured": {"volume": 0.29, "a": 0.025, "c": 0.133}, "volume_above_measured_percent": 2.4, "magnetic_order": "none"}, {"method": "MS2", "program": "VASP 6.6.1", "values": {"volume": 11.94, "a": 3.062, "c": 17.651}, "minus_measured": {"volume": 0.05, "a": 0.004, "c": 0.028}, "volume_above_measured_percent": 0.4, "magnetic_order": "none"}, {"method": "OFR2", "program": "VASP 6.6.1", "values": {"volume": 11.91, "a": 3.062, "c": 17.602}, "minus_measured": {"volume": 0.02, "a": 0.004, "c": -0.021}, "volume_above_measured_percent": 0.2, "magnetic_order": "none"}, {"method": "revTPSS", "program": "VASP 6.6.1", "values": {"volume": 11.88, "a": 3.056, "c": 17.632}, "minus_measured": {"volume": -0.01, "a": -0.002, "c": 0.009}, "volume_above_measured_percent": -0.1, "magnetic_order": "none"}, {"method": "r²SCAN", "program": "our DFT code", "values": {"volume": 12.01, "a": 3.067, "c": 17.68}, "minus_measured": {"volume": 0.12, "a": 0.009, "c": 0.057}, "volume_above_measured_percent": 0.9, "magnetic_order": "none", "vCPU_hours": 0.15, "longest_run": "Our DFT code, r²SCAN single point (12 atoms, 288 k-points, spin-polarised, light settings): 25 s on 4 vCPUs (Intel Xeon)"}, {"method": "r²SCAN", "program": "VASP 6.6.1", "values": {"volume": 12.01, "a": 3.068, "c": 17.676}, "minus_measured": {"volume": 0.12, "a": 0.01, "c": 0.053}, "volume_above_measured_percent": 1.0, "magnetic_order": "none"}, {"method": "r²SCAN+D3", "program": "our DFT code", "values": {"volume": 11.82, "a": 3.051, "c": 17.593}, "minus_measured": {"volume": -0.07, "a": -0.007, "c": -0.03}, "volume_above_measured_percent": -0.6, "magnetic_order": "none", "vCPU_hours": 0.15, "longest_run": "Our DFT code, r²SCAN+D3 single point (12 atoms, 288 k-points, spin-polarised, light settings): 26 s on 4 vCPUs (AMD EPYC)"}, {"method": "r²SCAN+D4", "program": "our DFT code", "values": {"volume": 11.92, "a": 3.06, "c": 17.638}, "minus_measured": {"volume": 0.03, "a": 0.002, "c": 0.015}, "volume_above_measured_percent": 0.2, "magnetic_order": "none", "vCPU_hours": 0.2, "longest_run": "Our DFT code, r²SCAN+D4 single point (12 atoms, 288 k-points, spin-polarised, light settings): 26 s on 4 vCPUs (AMD EPYC)"}, {"method": "r²SCAN+rVV10", "program": "our DFT code", "values": {"volume": 11.94, "a": 3.062, "c": 17.652}, "minus_measured": {"volume": 0.05, "a": 0.004, "c": 0.029}, "volume_above_measured_percent": 0.4, "magnetic_order": "none", "vCPU_hours": 0.25, "longest_run": "Our DFT code, r²SCAN+rVV10 single point (12 atoms, 128 k-points, spin-polarised): 33 s on 4 vCPUs (AMD EPYC)"}, {"method": "SCAN", "program": "VASP 6.6.1", "values": {"volume": 11.93, "a": 3.06, "c": 17.654}, "minus_measured": {"volume": 0.04, "a": 0.002, "c": 0.031}, "volume_above_measured_percent": 0.3, "magnetic_order": "none"}, {"method": "r²SCAN, at 300 K with vibrations", "program": "Our DFT code; the learned potential PET-OMAD; the learned potential PET-MAD; the learned potential PET-OMat", "structure_from": "r²SCAN", "calculation": "quasi-harmonic phonons", "notes": ["Learned potentials only chose its wavevectors and screened its stability."], "values": {"volume": 12.13}, "details": {"volume": "and 12.01 without them"}, "minus_measured": {"volume": 0.24}, "vCPU_hours": 17, "longest_run": "Our DFT code, r²SCAN single point (48 atoms, 54 k-points): 1.7 min on 16 vCPUs (Intel Xeon)"}], "hybrid functionals": [{"method": "B3LYP", "program": "our DFT code", "values": {"volume": 12.15, "a": 3.085, "c": 17.697}, "minus_measured": {"volume": 0.26, "a": 0.027, "c": 0.074}, "volume_above_measured_percent": 2.2, "magnetic_order": "none", "vCPU_hours": 2.6, "longest_run": "Our DFT code, B3LYP relaxation (12 atoms, 128 k-points, 4 steps): 3.4 min on 16 vCPUs (AMD EPYC)"}, {"method": "HSE06", "program": "our DFT code", "values": {"volume": 11.81, "a": 3.048, "c": 17.608}, "minus_measured": {"volume": -0.08, "a": -0.01, "c": -0.015}, "volume_above_measured_percent": -0.7, "magnetic_order": "none", "vCPU_hours": 1.9, "longest_run": "Our DFT code, HSE06 single point (12 atoms, 128 k-points, spin-polarised): 3.0 min on 16 vCPUs (Intel Xeon)"}, {"method": "HSE06+D3", "program": "our DFT code", "values": {"volume": 11.33, "a": 3.006, "c": 17.376}, "minus_measured": {"volume": -0.56, "a": -0.052, "c": -0.247}, "volume_above_measured_percent": -4.7, "magnetic_order": "none", "vCPU_hours": 2.6, "longest_run": "Our DFT code, HSE06+D3 single point (12 atoms, 128 k-points, spin-polarised): 4.2 min on 16 vCPUs (Intel Xeon)"}, {"method": "HSEsol", "program": "our DFT code", "values": {"volume": 11.59, "a": 3.029, "c": 17.508}, "minus_measured": {"volume": -0.3, "a": -0.029, "c": -0.115}, "volume_above_measured_percent": -2.5, "magnetic_order": "none", "vCPU_hours": 1.9, "longest_run": "Our DFT code, HSEsol relaxation (12 atoms, 128 k-points, 6 steps): 3.3 min on 16 vCPUs (Intel Xeon)"}, {"method": "PBE0", "program": "our DFT code", "values": {"volume": 11.78, "a": 3.047, "c": 17.575}, "minus_measured": {"volume": -0.11, "a": -0.011, "c": -0.048}, "volume_above_measured_percent": -1.0, "magnetic_order": "none", "vCPU_hours": 2.0, "longest_run": "Our DFT code, PBE0 relaxation (12 atoms, 128 k-points, 5 steps): 3.6 min on 16 vCPUs (Intel Xeon)"}, {"method": "r²SCAN0", "program": "our DFT code", "values": {"volume": 11.75, "a": 3.046, "c": 17.549}, "minus_measured": {"volume": -0.14, "a": -0.012, "c": -0.074}, "volume_above_measured_percent": -1.2, "magnetic_order": "ferromagnetic, too faint to trust", "vCPU_hours": 3.3, "longest_run": "Our DFT code, r²SCAN0 relaxation (12 atoms, 128 k-points, spin-polarised, 6 steps): 4.6 min on 16 vCPUs (AMD EPYC)"}, {"method": "r²SCANh", "program": "our DFT code", "values": {"volume": 11.9, "a": 3.057, "c": 17.637}, "minus_measured": {"volume": 0.01, "a": -0.001, "c": 0.014}, "volume_above_measured_percent": 0.0, "magnetic_order": "none", "vCPU_hours": 1.9, "longest_run": "Our DFT code, r²SCANh single point (12 atoms, 128 k-points, spin-polarised): 2.5 min on 16 vCPUs (Intel Xeon)"}]}, "without_a_value": [{"methods": ["AFQMC on the volume, on r²SCAN in our DFT code"], "why": "Our set-up doesn't run it: As it's set up here, AFQMC walks closed shells at one k-point, so it takes only an insulator without moments, and this crystal isn't one."}]}